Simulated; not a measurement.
{"formula": "LiGaS2", "space_group": "Pna2_1", "property": "cell", "units": {"volume": "Å³ per atom", "a": "Å", "b": "Å", "c": "Å"}, "notes": ["The measured volume is a single paper's, mostly at room temperature, and other papers' can differ from it by 1 or 2%.", "A calculated cell leaves out zero-point and thermal expansion, unless its method names them.", "The starting structure is a measured one from the Crystallography Open Database, with 16 atoms in the primitive cell.", "A method without structure_from relaxed the crystal itself. Its time sums all of its runs on this crystal, with any search of magnetic orders. A method with structure_from starts from that ground state, whose runs its time leaves out, and so does one with relaxed_again_from, which then relaxes the crystal by its own method. Runs on elements and free atoms, which many crystals share, are mostly left out too. Machines differ, so like runs' times can differ severalfold. K-points are counted before symmetry."], "measured": [{"quantity": "volume", "value": 19.9, "conditions": "at an unlisted temperature", "source": "Isaenko et al., Crystal Research and Technology 38, 379, 2003; COD 1531588"}, {"quantity": "a", "value": 6.513, "conditions": "at an unlisted temperature", "source": "Isaenko et al., Crystal Research and Technology 38, 379, 2003; COD 1531588"}, {"quantity": "b", "value": 7.863, "conditions": "at an unlisted temperature", "source": "Isaenko et al., Crystal Research and Technology 38, 379, 2003; COD 1531588"}, {"quantity": "c", "value": 6.218, "conditions": "at an unlisted temperature", "source": "Isaenko et al., Crystal Research and Technology 38, 379, 2003; COD 1531588"}], "calculated": {"the local density approximation": [{"method": "LDA", "program": "our DFT code", "values": {"volume": 19.02, "a": 6.428, "b": 7.714, "c": 6.136}, "minus_measured": {"volume": -0.88, "a": -0.085, "b": -0.149, "c": -0.082}, "volume_above_measured_percent": -4.5, "vCPU_hours": 0.057, "longest_run": "Our DFT code, LDA single point with band energies (16 atoms, 36 k-points, bands at 55 k-points): 14 s on 4 vCPUs (AMD EPYC)"}], "GGAs": [{"method": "AM05", "program": "VASP 6.6.1", "values": {"volume": 20.13, "a": 6.536, "b": 7.889, "c": 6.245}, "minus_measured": {"volume": 0.23, "a": 0.023, "b": 0.026, "c": 0.027}, "volume_above_measured_percent": 1.1}, {"method": "BLYP", "program": "our DFT code", "values": {"volume": 21.48, "a": 6.701, "b": 8.011, "c": 6.402}, "minus_measured": {"volume": 1.58, "a": 0.188, "b": 0.148, "c": 0.184}, "volume_above_measured_percent": 7.9, "vCPU_hours": 0.061, "longest_run": "Our DFT code, BLYP single point with band energies (16 atoms, 36 k-points, bands at 66 k-points): 17 s on 4 vCPUs (AMD EPYC)"}, {"method": "PBE", "program": "VASP 6.6.1", "values": {"volume": 20.61, "a": 6.598, "b": 7.93, "c": 6.303}, "minus_measured": {"volume": 0.71, "a": 0.085, "b": 0.067, "c": 0.085}, "volume_above_measured_percent": 3.6}, {"method": "PBE", "program": "our DFT code", "values": {"volume": 20.56, "a": 6.596, "b": 7.918, "c": 6.3}, "minus_measured": {"volume": 0.66, "a": 0.083, "b": 0.055, "c": 0.082}, "volume_above_measured_percent": 3.3, "vCPU_hours": 0.054, "longest_run": "Our DFT code, PBE single point with band energies (16 atoms, 36 k-points, bands at 55 k-points): 15 s on 4 vCPUs (AMD EPYC)"}, {"method": "PBEsol", "program": "our DFT code", "values": {"volume": 19.78, "a": 6.503, "b": 7.838, "c": 6.21}, "minus_measured": {"volume": -0.12, "a": -0.01, "b": -0.025, "c": -0.008}, "volume_above_measured_percent": -0.6, "vCPU_hours": 0.054, "longest_run": "Our DFT code, PBEsol single point with band energies (16 atoms, 36 k-points, bands at 55 k-points): 15 s on 4 vCPUs (AMD EPYC)"}, {"method": "PBEsol", "program": "VASP 6.6.1", "values": {"volume": 19.81, "a": 6.507, "b": 7.837, "c": 6.216}, "minus_measured": {"volume": -0.09, "a": -0.006, "b": -0.026, "c": -0.002}, "volume_above_measured_percent": -0.5}, {"method": "revPBE", "program": "our DFT code", "values": {"volume": 21.26, "a": 6.661, "b": 8.024, "c": 6.364}, "minus_measured": {"volume": 1.36, "a": 0.148, "b": 0.161, "c": 0.146}, "volume_above_measured_percent": 6.8, "vCPU_hours": 0.059, "longest_run": "Our DFT code, revPBE single point with band energies (16 atoms, 36 k-points, bands at 55 k-points): 16 s on 4 vCPUs (AMD EPYC)"}, {"method": "RPBE", "program": "our DFT code", "values": {"volume": 21.42, "a": 6.681, "b": 8.039, "c": 6.381}, "minus_measured": {"volume": 1.52, "a": 0.168, "b": 0.176, "c": 0.163}, "volume_above_measured_percent": 7.6, "vCPU_hours": 0.058, "longest_run": "Our DFT code, RPBE single point with band energies (16 atoms, 36 k-points, bands at 55 k-points): 16 s on 4 vCPUs (AMD EPYC)"}], "GGAs with dispersion forces": [{"method": "BEEF-vdW", "program": "VASP 6.6.1", "values": {"volume": 20.63, "a": 6.612, "b": 7.91, "c": 6.311}, "minus_measured": {"volume": 0.73, "a": 0.099, "b": 0.047, "c": 0.093}, "volume_above_measured_percent": 3.6}, {"method": "optB86b-vdW", "program": "VASP 6.6.1", "values": {"volume": 20.08, "a": 6.543, "b": 7.851, "c": 6.254}, "minus_measured": {"volume": 0.18, "a": 0.03, "b": -0.012, "c": 0.036}, "volume_above_measured_percent": 0.9}, {"method": "optB88-vdW", "program": "VASP 6.6.1", "values": {"volume": 20.25, "a": 6.568, "b": 7.859, "c": 6.277}, "minus_measured": {"volume": 0.35, "a": 0.055, "b": -0.004, "c": 0.059}, "volume_above_measured_percent": 1.7}, {"method": "PBE+D3", "program": "our DFT code", "values": {"volume": 19.57, "a": 6.495, "b": 7.771, "c": 6.203}, "minus_measured": {"volume": -0.33, "a": -0.018, "b": -0.092, "c": -0.015}, "volume_above_measured_percent": -1.7, "vCPU_hours": 0.054, "longest_run": "Our DFT code, PBE+D3 single point with band energies (16 atoms, 36 k-points, bands at 55 k-points): 14 s on 4 vCPUs (AMD EPYC)"}, {"method": "rev-vdW-DF2", "program": "VASP 6.6.1", "values": {"volume": 20.12, "a": 6.55, "b": 7.852, "c": 6.261}, "minus_measured": {"volume": 0.22, "a": 0.037, "b": -0.011, "c": 0.043}, "volume_above_measured_percent": 1.1}, {"method": "revPBE+D3", "program": "our DFT code", "values": {"volume": 19.2, "a": 6.454, "b": 7.715, "c": 6.17}, "minus_measured": {"volume": -0.7, "a": -0.059, "b": -0.148, "c": -0.048}, "volume_above_measured_percent": -3.5, "vCPU_hours": 0.059, "longest_run": "Our DFT code, revPBE+D3 single point with band energies (16 atoms, 36 k-points, bands at 55 k-points): 14 s on 4 vCPUs (AMD EPYC)"}, {"method": "rVV10", "program": "VASP 6.6.1", "values": {"volume": 20.37, "a": 6.586, "b": 7.863, "c": 6.293}, "minus_measured": {"volume": 0.47, "a": 0.073, "b": 0.0, "c": 0.075}, "volume_above_measured_percent": 2.3}, {"method": "vdW-DF-cx", "program": "VASP 6.6.1", "values": {"volume": 20.06, "a": 6.53, "b": 7.87, "c": 6.245}, "minus_measured": {"volume": 0.16, "a": 0.017, "b": 0.007, "c": 0.027}, "volume_above_measured_percent": 0.8}, {"method": "vdW-DF2", "program": "VASP 6.6.1", "values": {"volume": 21.39, "a": 6.705, "b": 7.965, "c": 6.408}, "minus_measured": {"volume": 1.49, "a": 0.192, "b": 0.102, "c": 0.19}, "volume_above_measured_percent": 7.5}, {"method": "vdW-DF3-opt2", "program": "VASP 6.6.1", "values": {"volume": 19.97, "a": 6.535, "b": 7.827, "c": 6.246}, "minus_measured": {"volume": 0.07, "a": 0.022, "b": -0.036, "c": 0.028}, "volume_above_measured_percent": 0.3}], "meta-GGAs": [{"method": "LAK", "program": "VASP 6.6.1", "values": {"volume": 20.42, "a": 6.587, "b": 7.881, "c": 6.294}, "minus_measured": {"volume": 0.52, "a": 0.074, "b": 0.018, "c": 0.076}, "volume_above_measured_percent": 2.6}, {"method": "MS2", "program": "VASP 6.6.1", "values": {"volume": 19.93, "a": 6.526, "b": 7.838, "c": 6.235}, "minus_measured": {"volume": 0.03, "a": 0.013, "b": -0.025, "c": 0.017}, "volume_above_measured_percent": 0.1}, {"method": "r²SCAN", "program": "our DFT code", "values": {"volume": 20.06, "a": 6.532, "b": 7.87, "c": 6.244}, "minus_measured": {"volume": 0.16, "a": 0.019, "b": 0.007, "c": 0.026}, "volume_above_measured_percent": 0.8, "vCPU_hours": 0.13, "longest_run": "Our DFT code, r²SCAN single point (16 atoms, 120 k-points): 23 s on 4 vCPUs (AMD EPYC)"}, {"method": "r²SCAN", "program": "VASP 6.6.1", "values": {"volume": 20.08, "a": 6.538, "b": 7.863, "c": 6.249}, "minus_measured": {"volume": 0.18, "a": 0.025, "b": 0.0, "c": 0.031}, "volume_above_measured_percent": 0.9}, {"method": "r²SCAN", "program": "ABINIT 10.8.3", "values": {"volume": 20.07, "a": 6.533, "b": 7.868, "c": 6.247}, "minus_measured": {"volume": 0.17, "a": 0.02, "b": 0.005, "c": 0.029}, "volume_above_measured_percent": 0.8}, {"method": "r²SCAN+D3", "program": "our DFT code", "values": {"volume": 19.65, "a": 6.492, "b": 7.807, "c": 6.203}, "minus_measured": {"volume": -0.25, "a": -0.021, "b": -0.056, "c": -0.015}, "volume_above_measured_percent": -1.3, "vCPU_hours": 0.089, "longest_run": "Our DFT code, r²SCAN+D3 single point (16 atoms, 120 k-points): 13 s on 4 vCPUs (AMD EPYC)"}, {"method": "r²SCAN+D4", "program": "our DFT code", "values": {"volume": 19.76, "a": 6.502, "b": 7.826, "c": 6.215}, "minus_measured": {"volume": -0.14, "a": -0.011, "b": -0.037, "c": -0.003}, "volume_above_measured_percent": -0.7, "vCPU_hours": 0.079, "longest_run": "Our DFT code, r²SCAN+D4 single point (16 atoms, 120 k-points): 13 s on 4 vCPUs (AMD EPYC)"}, {"method": "r²SCAN+rVV10", "program": "our DFT code", "values": {"volume": 19.78, "a": 6.503, "b": 7.829, "c": 6.217}, "minus_measured": {"volume": -0.12, "a": -0.01, "b": -0.034, "c": -0.001}, "volume_above_measured_percent": -0.6, "vCPU_hours": 0.17, "longest_run": "Our DFT code, r²SCAN+rVV10 single point with band energies (16 atoms, 36 k-points, bands at 55 k-points): 19 s on 16 vCPUs (AMD EPYC)"}, {"method": "SCAN", "program": "VASP 6.6.1", "values": {"volume": 19.94, "a": 6.525, "b": 7.843, "c": 6.234}, "minus_measured": {"volume": 0.04, "a": 0.012, "b": -0.02, "c": 0.016}, "volume_above_measured_percent": 0.2}], "hybrid functionals": [{"method": "B3LYP", "program": "our DFT code", "values": {"volume": 20.85, "a": 6.641, "b": 7.944, "c": 6.323}, "minus_measured": {"volume": 0.95, "a": 0.128, "b": 0.081, "c": 0.105}, "volume_above_measured_percent": 4.7, "vCPU_hours": 0.35, "longest_run": "Our DFT code, B3LYP relaxation (16 atoms, 12 k-points, 5 steps): 25 s on 16 vCPUs (AMD EPYC)"}, {"method": "HSE06", "program": "our DFT code", "values": {"volume": 20.15, "a": 6.56, "b": 7.881, "c": 6.237}, "minus_measured": {"volume": 0.25, "a": 0.047, "b": 0.018, "c": 0.019}, "volume_above_measured_percent": 1.3, "vCPU_hours": 0.47, "longest_run": "Our DFT code, HSE06 relaxation (16 atoms, 12 k-points, 4 steps): 47 s on 16 vCPUs (Intel Xeon)"}, {"method": "HSE06", "program": "VASP 6.6.1", "values": {"volume": 20.16, "a": 6.57, "b": 7.872, "c": 6.238}, "minus_measured": {"volume": 0.26, "a": 0.057, "b": 0.009, "c": 0.02}, "volume_above_measured_percent": 1.3}, {"method": "HSE06+D3", "program": "our DFT code", "values": {"volume": 19.15, "a": 6.462, "b": 7.726, "c": 6.136}, "minus_measured": {"volume": -0.75, "a": -0.051, "b": -0.137, "c": -0.082}, "volume_above_measured_percent": -3.8, "vCPU_hours": 0.39, "longest_run": "Our DFT code, HSE06 single point with band energies (16 atoms, 3×3×3 k-mesh, bands at 3 k-points): 29 s on 16 vCPUs (Intel Xeon)"}, {"method": "HSEsol", "program": "our DFT code", "values": {"volume": 19.64, "a": 6.498, "b": 7.83, "c": 6.176}, "minus_measured": {"volume": -0.26, "a": -0.015, "b": -0.033, "c": -0.042}, "volume_above_measured_percent": -1.3, "vCPU_hours": 0.93, "longest_run": "Our DFT code, HSEsol relaxation (16 atoms, 12 k-points, 4 steps): 2.1 min on 16 vCPUs (Intel Xeon)"}, {"method": "PBE0", "program": "our DFT code", "values": {"volume": 20.12, "a": 6.555, "b": 7.88, "c": 6.232}, "minus_measured": {"volume": 0.22, "a": 0.042, "b": 0.017, "c": 0.014}, "volume_above_measured_percent": 1.1, "vCPU_hours": 0.51, "longest_run": "Our DFT code, PBE0 single point with band energies (16 atoms, 3×3×3 k-mesh, bands at 2 k-points): 39 s on 16 vCPUs (AMD EPYC)"}, {"method": "r²SCAN0", "program": "our DFT code", "values": {"volume": 19.93, "a": 6.526, "b": 7.864, "c": 6.215}, "minus_measured": {"volume": 0.03, "a": 0.013, "b": 0.001, "c": -0.003}, "volume_above_measured_percent": 0.2, "vCPU_hours": 0.42, "longest_run": "Our DFT code, r²SCAN0 single point with band energies (16 atoms, 3×3×3 k-mesh, bands at 2 k-points): 26 s on 16 vCPUs (AMD EPYC)"}, {"method": "r²SCANh", "program": "our DFT code", "values": {"volume": 20.04, "a": 6.539, "b": 7.87, "c": 6.229}, "minus_measured": {"volume": 0.14, "a": 0.026, "b": 0.007, "c": 0.011}, "volume_above_measured_percent": 0.7, "vCPU_hours": 0.43, "longest_run": "Our DFT code, r²SCANh relaxation (16 atoms, 12 k-points, 3 steps): 45 s on 16 vCPUs (AMD EPYC)"}]}, "without_a_value": [{"methods": ["revTPSS in VASP"], "why": "Our set-up doesn't run it."}, {"methods": ["r²SCAN-L in VASP"], "why": "Our set-up doesn't run it."}, {"methods": ["OFR2 in VASP"], "why": "Our set-up doesn't run it."}]}